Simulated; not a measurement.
{"formula": "Ba3Zr2S7", "space_group": "P4_2/mnm", "property": "cell", "units": {"volume": "Å³ per atom", "a": "Å", "c": "Å"}, "notes": ["The measured volume is a single paper's, mostly at room temperature, and other papers' can differ from it by 1 or 2%.", "A calculated cell leaves out zero-point and thermal expansion, unless its method names them.", "The starting structure is a measured one from the Crystallography Open Database, with 48 atoms in the primitive cell.", "A method without structure_from relaxed the crystal itself. Its time sums all of its runs on this crystal, with any search of magnetic orders. A method with structure_from starts from that ground state, whose runs its time leaves out, and so does one with relaxed_again_from, which then relaxes the crystal by its own method. Runs on elements and free atoms, which many crystals share, are mostly left out too. Machines differ, so like runs' times can differ severalfold. K-points are counted before symmetry."], "measured": [{"quantity": "volume", "value": 26.32, "conditions": "at 153 K", "source": "Hung et al., Acta Crystallographica C, 1997; COD 2006288"}, {"quantity": "a", "value": 7.057, "conditions": "at 153 K", "source": "Hung et al., Acta Crystallographica C, 1997; COD 2006288"}, {"quantity": "c", "value": 25.371, "conditions": "at 153 K", "source": "Hung et al., Acta Crystallographica C, 1997; COD 2006288"}], "calculated": {"the local density approximation": [{"method": "LDA", "program": "our DFT code", "values": {"volume": 25.27, "a": 6.996, "c": 24.79}, "minus_measured": {"volume": -1.05, "a": -0.061, "c": -0.581}, "volume_above_measured_percent": -4.0, "vCPU_hours": 0.91, "longest_run": "Our DFT code, LDA single point with band energies (48 atoms, 32 k-points, bands at 24 k-points): 53 s on 16 vCPUs (Intel Xeon)"}], "GGAs": [{"method": "BLYP", "program": "our DFT code", "values": {"volume": 28.42, "a": 7.268, "c": 25.825}, "minus_measured": {"volume": 2.1, "a": 0.211, "c": 0.454}, "volume_above_measured_percent": 8.0, "vCPU_hours": 0.62, "longest_run": "Our DFT code, BLYP single point with band energies (48 atoms, 18 k-points, bands at 24 k-points): 32 s on 16 vCPUs (Intel Xeon)"}, {"method": "PBE", "program": "VASP 6.6.1", "values": {"volume": 27.08, "a": 7.15, "c": 25.427}, "minus_measured": {"volume": 0.76, "a": 0.093, "c": 0.056}, "volume_above_measured_percent": 2.9}, {"method": "PBE", "program": "our DFT code", "values": {"volume": 27.05, "a": 7.147, "c": 25.413}, "minus_measured": {"volume": 0.73, "a": 0.09, "c": 0.042}, "volume_above_measured_percent": 2.7, "vCPU_hours": 0.61, "longest_run": "Our DFT code, PBE relaxation (48 atoms, 16 k-points, 5 steps): 42 s on 16 vCPUs (Intel Xeon)"}, {"method": "PBEsol", "program": "our DFT code", "values": {"volume": 25.94, "a": 7.052, "c": 25.036}, "minus_measured": {"volume": -0.38, "a": -0.005, "c": -0.335}, "volume_above_measured_percent": -1.5, "vCPU_hours": 0.76, "longest_run": "Our DFT code, PBEsol single point with band energies (48 atoms, 32 k-points, bands at 24 k-points): 45 s on 16 vCPUs (AMD EPYC)"}, {"method": "PBEsol", "program": "VASP 6.6.1", "values": {"volume": 25.96, "a": 7.055, "c": 25.04}, "minus_measured": {"volume": -0.36, "a": -0.002, "c": -0.331}, "volume_above_measured_percent": -1.4}, {"method": "revPBE", "program": "our DFT code", "values": {"volume": 27.7, "a": 7.2, "c": 25.644}, "minus_measured": {"volume": 1.38, "a": 0.143, "c": 0.273}, "volume_above_measured_percent": 5.2, "vCPU_hours": 0.73, "longest_run": "Our DFT code, revPBE relaxation (48 atoms, 16 k-points, 6 steps): 46 s on 16 vCPUs (AMD EPYC)"}, {"method": "RPBE", "program": "our DFT code", "values": {"volume": 27.93, "a": 7.221, "c": 25.714}, "minus_measured": {"volume": 1.61, "a": 0.164, "c": 0.343}, "volume_above_measured_percent": 6.1, "vCPU_hours": 0.86, "longest_run": "Our DFT code, RPBE single point (48 atoms, 64 k-points): 44 s on 16 vCPUs (Intel Xeon)"}], "GGAs with dispersion forces": [{"method": "BEEF-vdW", "program": "VASP 6.6.1", "values": {"volume": 27.34, "a": 7.164, "c": 25.572}, "minus_measured": {"volume": 1.02, "a": 0.107, "c": 0.201}, "volume_above_measured_percent": 3.9}, {"method": "optB86b-vdW", "program": "VASP 6.6.1", "values": {"volume": 26.42, "a": 7.088, "c": 25.247}, "minus_measured": {"volume": 0.1, "a": 0.031, "c": -0.124}, "volume_above_measured_percent": 0.4}, {"method": "optB88-vdW", "program": "VASP 6.6.1", "values": {"volume": 26.79, "a": 7.12, "c": 25.361}, "minus_measured": {"volume": 0.47, "a": 0.063, "c": -0.01}, "volume_above_measured_percent": 1.8}, {"method": "PBE+D3", "program": "our DFT code", "values": {"volume": 26.22, "a": 7.074, "c": 25.147}, "minus_measured": {"volume": -0.1, "a": 0.017, "c": -0.224}, "volume_above_measured_percent": -0.4, "vCPU_hours": 0.81, "longest_run": "Our DFT code, PBE+D3 single point (48 atoms, 16 k-points, spin-polarised): 42 s on 16 vCPUs (AMD EPYC)"}, {"method": "rev-vdW-DF2", "program": "VASP 6.6.1", "values": {"volume": 26.49, "a": 7.093, "c": 25.27}, "minus_measured": {"volume": 0.17, "a": 0.036, "c": -0.101}, "volume_above_measured_percent": 0.6}, {"method": "revPBE+D3", "program": "our DFT code", "values": {"volume": 26.09, "a": 7.06, "c": 25.124}, "minus_measured": {"volume": -0.23, "a": 0.003, "c": -0.247}, "volume_above_measured_percent": -0.9, "vCPU_hours": 0.75, "longest_run": "Our DFT code, revPBE+D3 relaxation (48 atoms, 16 k-points, 6 steps): 39 s on 16 vCPUs (Intel Xeon)"}, {"method": "rVV10", "program": "VASP 6.6.1", "values": {"volume": 27.21, "a": 7.159, "c": 25.482}, "minus_measured": {"volume": 0.89, "a": 0.102, "c": 0.111}, "volume_above_measured_percent": 3.4}, {"method": "vdW-DF-cx", "program": "VASP 6.6.1", "values": {"volume": 26.14, "a": 7.063, "c": 25.146}, "minus_measured": {"volume": -0.18, "a": 0.006, "c": -0.225}, "volume_above_measured_percent": -0.7}, {"method": "vdW-DF2", "program": "VASP 6.6.1", "values": {"volume": 28.61, "a": 7.276, "c": 25.943}, "minus_measured": {"volume": 2.29, "a": 0.219, "c": 0.572}, "volume_above_measured_percent": 8.7}, {"method": "vdW-DF3-opt2", "program": "VASP 6.6.1", "values": {"volume": 26.35, "a": 7.081, "c": 25.223}, "minus_measured": {"volume": 0.03, "a": 0.024, "c": -0.148}, "volume_above_measured_percent": 0.1}], "meta-GGAs": [{"method": "LAK", "program": "VASP 6.6.1", "values": {"volume": 27.68, "a": 7.194, "c": 25.67}, "minus_measured": {"volume": 1.36, "a": 0.137, "c": 0.299}, "volume_above_measured_percent": 5.2}, {"method": "MS2", "program": "VASP 6.6.1", "values": {"volume": 26.77, "a": 7.121, "c": 25.337}, "minus_measured": {"volume": 0.45, "a": 0.064, "c": -0.034}, "volume_above_measured_percent": 1.7}, {"method": "revTPSS", "program": "VASP 6.6.1", "values": {"volume": 26.79, "a": 7.116, "c": 25.392}, "minus_measured": {"volume": 0.47, "a": 0.059, "c": 0.021}, "volume_above_measured_percent": 1.8}, {"method": "r²SCAN", "program": "our DFT code", "values": {"volume": 26.95, "a": 7.125, "c": 25.476}, "minus_measured": {"volume": 0.63, "a": 0.068, "c": 0.105}, "volume_above_measured_percent": 2.4, "vCPU_hours": 0.46, "longest_run": "Our DFT code, r²SCAN single point (48 atoms, 16 k-points, spin-polarised): 28 s on 16 vCPUs (Intel Xeon)"}, {"method": "r²SCAN", "program": "VASP 6.6.1", "values": {"volume": 26.94, "a": 7.126, "c": 25.462}, "minus_measured": {"volume": 0.62, "a": 0.069, "c": 0.091}, "volume_above_measured_percent": 2.3}, {"method": "r²SCAN+D3", "program": "our DFT code", "values": {"volume": 26.55, "a": 7.092, "c": 25.341}, "minus_measured": {"volume": 0.23, "a": 0.035, "c": -0.03}, "volume_above_measured_percent": 0.9, "vCPU_hours": 0.6, "longest_run": "Our DFT code, r²SCAN+D3 single point with band energies (48 atoms, 16 k-points, bands at 26 k-points): 32 s on 16 vCPUs (Intel Xeon)"}, {"method": "r²SCAN+D4", "program": "our DFT code", "values": {"volume": 26.71, "a": 7.105, "c": 25.396}, "minus_measured": {"volume": 0.39, "a": 0.048, "c": 0.025}, "volume_above_measured_percent": 1.5, "vCPU_hours": 0.69, "longest_run": "Our DFT code, r²SCAN+D4 single point with band energies (48 atoms, 16 k-points, bands at 26 k-points): 60 s on 16 vCPUs (Intel Xeon)"}, {"method": "r²SCAN+rVV10", "program": "our DFT code", "values": {"volume": 26.6, "a": 7.094, "c": 25.373}, "minus_measured": {"volume": 0.28, "a": 0.037, "c": 0.002}, "volume_above_measured_percent": 1.0, "vCPU_hours": 0.78, "longest_run": "Our DFT code, r²SCAN+rVV10 relaxation (48 atoms, 16 k-points, 5 steps): 46 s on 16 vCPUs (Intel Xeon)"}, {"method": "r²SCAN-L", "program": "VASP 6.6.1", "values": {"volume": 26.74, "a": 7.115, "c": 25.353}, "minus_measured": {"volume": 0.42, "a": 0.058, "c": -0.018}, "volume_above_measured_percent": 1.6}, {"method": "SCAN", "program": "VASP 6.6.1", "values": {"volume": 26.88, "a": 7.12, "c": 25.448}, "minus_measured": {"volume": 0.56, "a": 0.063, "c": 0.077}, "volume_above_measured_percent": 2.1}], "hybrid functionals": [{"method": "B3LYP", "program": "our DFT code", "values": {"volume": 27.83, "a": 7.214, "c": 25.67}, "minus_measured": {"volume": 1.51, "a": 0.157, "c": 0.299}, "volume_above_measured_percent": 5.7, "vCPU_hours": 2.6, "longest_run": "Our DFT code, B3LYP relaxation (48 atoms, 9 k-points, 6 steps): 2.9 min on 32 vCPUs (Intel Xeon)"}, {"method": "HSE06", "program": "our DFT code", "values": {"volume": 26.71, "a": 7.114, "c": 25.336}, "minus_measured": {"volume": 0.39, "a": 0.057, "c": -0.035}, "volume_above_measured_percent": 1.5, "vCPU_hours": 1.6, "longest_run": "Our DFT code, HSE06 relaxation (48 atoms, 9 k-points, 5 steps): 77 s on 32 vCPUs (AMD EPYC)"}, {"method": "HSE06", "program": "VASP 6.6.1", "values": {"volume": 26.65, "a": 7.097, "c": 25.391}, "minus_measured": {"volume": 0.33, "a": 0.04, "c": 0.02}, "volume_above_measured_percent": 1.2}, {"method": "HSE06+D3", "program": "our DFT code", "values": {"volume": 25.63, "a": 7.021, "c": 24.954}, "minus_measured": {"volume": -0.69, "a": -0.036, "c": -0.417}, "volume_above_measured_percent": -2.6, "vCPU_hours": 1.9, "longest_run": "Our DFT code, HSE06+D3 relaxation (48 atoms, 9 k-points, 6 steps): 80 s on 32 vCPUs (AMD EPYC)"}, {"method": "HSEsol", "program": "our DFT code", "values": {"volume": 25.98, "a": 7.052, "c": 25.08}, "minus_measured": {"volume": -0.34, "a": -0.005, "c": -0.291}, "volume_above_measured_percent": -1.3, "vCPU_hours": 14, "longest_run": "Our DFT code, HSEsol relaxation (48 atoms, 9 k-points, 8 steps): 20 min on 32 vCPUs (Intel Xeon)"}, {"method": "PBE0", "program": "our DFT code", "values": {"volume": 26.7, "a": 7.113, "c": 25.333}, "minus_measured": {"volume": 0.38, "a": 0.056, "c": -0.038}, "volume_above_measured_percent": 1.4, "vCPU_hours": 2.5, "longest_run": "Our DFT code, PBE0 relaxation (48 atoms, 9 k-points, 5 steps): 2.2 min on 32 vCPUs (AMD EPYC)"}, {"method": "r²SCAN0", "program": "our DFT code", "values": {"volume": 26.73, "a": 7.106, "c": 25.415}, "minus_measured": {"volume": 0.41, "a": 0.049, "c": 0.044}, "volume_above_measured_percent": 1.6, "vCPU_hours": 4.7, "longest_run": "Our DFT code, r²SCAN0 relaxation (48 atoms, 9 k-points, 8 steps): 6.0 min on 32 vCPUs (Intel Xeon)"}, {"method": "r²SCANh", "program": "our DFT code", "values": {"volume": 26.84, "a": 7.118, "c": 25.43}, "minus_measured": {"volume": 0.52, "a": 0.061, "c": 0.059}, "volume_above_measured_percent": 2.0, "vCPU_hours": 2.0, "longest_run": "Our DFT code, r²SCANh relaxation (48 atoms, 9 k-points, 5 steps): 1.9 min on 32 vCPUs (Intel Xeon)"}]}, "without_a_value": [{"methods": ["AM05 in VASP"], "why": "It gave no result. The electrons did not reach self-consistency."}, {"methods": ["r²SCAN in ABINIT"], "why": "It gave no result. Our own script stopped ABINIT's run of band energies, because its log had been silent for 30 minutes. But ABINIT logs only the first k-point of such a run, so it was probably still working. That is listed as an error, though the stop was ours."}, {"methods": ["OFR2 in VASP"], "why": "Our set-up doesn't run it."}]}